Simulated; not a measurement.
{"formula": "CuBr", "space_group": "F-43m", "property": "thermal expansion", "units": {"linear thermal expansion": "10⁻⁶/K"}, "notes": ["The starting structure is a measured one from the Crystallography Open Database, with 2 atoms in the primitive cell.", "A method without structure_from relaxed the crystal itself. Its time sums all of its runs on this crystal, with any search of magnetic orders. A method with structure_from starts from that ground state, whose runs its time leaves out, and so does one with relaxed_again_from, which then relaxes the crystal by its own method. Runs on elements and free atoms, which many crystals share, are mostly left out too. Machines differ, so like runs' times can differ severalfold. K-points are counted before symmetry."], "notes_on_several_methods": [{"methods": "all", "note": "This first-order formula was chosen here over the full quasi-harmonic one because it matched measured expansions better, and this crystal may have been among those compared."}], "measured": [{"quantity": "linear thermal expansion", "value": 15.4, "conditions": "at 300 K", "source": "quoted by Nath et al., arXiv:1603.06924, 2016"}], "calculated": {"learned potentials": [{"method": "PET-MAD, quasi-harmonic to first order, on a structure that the potential relaxed and DFT didn't, at 300 K", "program": "the learned potential PET-MAD", "relaxed_again_from": "r²SCAN", "calculation": "quasi-harmonic phonons in a learned potential", "values": {"linear thermal expansion": 12.2}, "minus_measured": {"linear thermal expansion": -3.2}, "vCPU_hours": 0.036, "longest_run": "The learned potential PET-MAD, relaxation, and quasi-harmonic phonons in supercells (2-atom unit cell): 25 s on 4 vCPUs (AMD EPYC)"}, {"method": "PET-OMat, quasi-harmonic to first order, on a structure that the potential relaxed and DFT didn't, at 300 K", "program": "the learned potential PET-OMat", "relaxed_again_from": "r²SCAN", "calculation": "quasi-harmonic phonons in a learned potential", "values": {"linear thermal expansion": 13.3}, "minus_measured": {"linear thermal expansion": -2.1}, "vCPU_hours": 0.026, "longest_run": "The learned potential PET-OMat, relaxation, and quasi-harmonic phonons in supercells (2-atom unit cell): 15 s on 4 vCPUs (AMD EPYC)"}], "GGAs": [{"method": "PBEsol, quasi-harmonic to first order, at 300 K, on the crystal relaxed again in that", "program": "The DFT code; the learned potential PET-OMAD; the learned potential PET-MAD; the learned potential PET-OMat", "relaxed_again_from": "r²SCAN", "calculation": "quasi-harmonic phonons", "notes": ["Learned potentials only chose its wavevectors and screened its stability."], "values": {"linear thermal expansion": 11.4}, "minus_measured": {"linear thermal expansion": -4.0}, "vCPU_hours": 4.9, "longest_run": "PBEsol single point (12 atoms, 6×6×6 k-mesh): 66 s on 16 vCPUs (Intel Xeon)"}], "meta-GGAs": [{"method": "r²SCAN, quasi-harmonic to first order, at 300 K", "program": "The DFT code; the learned potential PET-OMAD; the learned potential PET-MAD; the learned potential PET-OMat", "structure_from": "r²SCAN", "calculation": "quasi-harmonic phonons", "notes": ["Learned potentials only chose its wavevectors and screened its stability."], "values": {"linear thermal expansion": 13.5}, "minus_measured": {"linear thermal expansion": -1.9}, "vCPU_hours": 8.8, "longest_run": "r²SCAN single point (12 atoms, 216 k-points): 1.8 min on 16 vCPUs (Intel Xeon)"}]}, "without_a_value": [{"methods": ["quasi-harmonic phonons in a learned potential (potential: PET-OMAD), on r²SCAN"], "why": "It ran, and gave no value of this that we count. Its report says: The expansion isn't settled, since some modes change so steeply with strain that the approximation fails by 300 K, as it does near a soft mode or in a very anharmonic crystal."}]}